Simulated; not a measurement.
{"formula": "Tm", "space_group": "P6_3/mmc", "property": "cell", "units": {"volume": "Å³ per atom", "a": "Å", "c": "Å"}, "notes": ["The measured volume is a single paper's, mostly at room temperature, and other papers' can differ from it by 1 or 2%.", "A calculated cell leaves out zero-point and thermal expansion, unless its method names them.", "The starting structure is a measured one from the Crystallography Open Database, with 2 atoms in the primitive cell.", "Our PAW files hold the 4f electrons of Tm in the core, as those of a trivalent ion, so its 4f moments and levels are left out unless a method treats that shell by name.", "Each ground state has the lowest of a few collinear magnetic orders, which needn't be the real crystal's.", "A method without structure_from relaxed the crystal itself. Its time sums all of its runs on this crystal, with any search of magnetic orders. A method with structure_from starts from that ground state, whose runs its time leaves out, and so does one with relaxed_again_from, which then relaxes the crystal by its own method. Runs on elements and free atoms, which many crystals share, are mostly left out too. Machines differ, so like runs' times can differ severalfold. K-points are counted before symmetry."], "measured": [{"quantity": "volume", "value": 30.28, "conditions": "at an unlisted temperature", "source": "Harris and Raynor, Journal of the Less-Common Metals 17, 336, 1969; COD 1540058"}, {"quantity": "a", "value": 3.543, "conditions": "at an unlisted temperature", "source": "Harris and Raynor, Journal of the Less-Common Metals 17, 336, 1969; COD 1540058"}, {"quantity": "c", "value": 5.571, "conditions": "at an unlisted temperature", "source": "Harris and Raynor, Journal of the Less-Common Metals 17, 336, 1969; COD 1540058"}], "calculated": {"the local density approximation": [{"method": "LDA", "program": "our DFT code", "values": {"volume": 27.16, "a": 3.434, "c": 5.321}, "minus_measured": {"volume": -3.12, "a": -0.109, "c": -0.25}, "volume_above_measured_percent": -10.3, "magnetic_order": "none", "vCPU_hours": 0.081, "longest_run": "Our DFT code, LDA relaxation (2 atoms, 4,693 k-points, 6 steps): 17 s on 4 vCPUs (AMD EPYC)"}], "GGAs": [{"method": "AM05", "program": "VASP 6.6.1", "values": {"volume": 29.03, "a": 3.508, "c": 5.448}, "minus_measured": {"volume": -1.25, "a": -0.035, "c": -0.123}, "volume_above_measured_percent": -4.1, "magnetic_order": "none"}, {"method": "BLYP", "program": "our DFT code", "values": {"volume": 31.13, "a": 3.595, "c": 5.562}, "minus_measured": {"volume": 0.85, "a": 0.052, "c": -0.009}, "volume_above_measured_percent": 2.8, "magnetic_order": "none", "vCPU_hours": 0.083, "longest_run": "Our DFT code, BLYP single point (4 atoms, 576 k-points, spin-polarised, light settings): 17 s on 4 vCPUs (AMD EPYC)"}, {"method": "PBE", "program": "our DFT code", "values": {"volume": 30.35, "a": 3.561, "c": 5.528}, "minus_measured": {"volume": 0.07, "a": 0.018, "c": -0.043}, "volume_above_measured_percent": 0.2, "magnetic_order": "none", "vCPU_hours": 0.079, "longest_run": "Our DFT code, PBE single point (4 atoms, 576 k-points, spin-polarised, light settings): 17 s on 4 vCPUs (AMD EPYC)"}, {"method": "PBEsol", "program": "our DFT code", "values": {"volume": 28.73, "a": 3.499, "c": 5.421}, "minus_measured": {"volume": -1.55, "a": -0.044, "c": -0.15}, "volume_above_measured_percent": -5.1, "magnetic_order": "none", "vCPU_hours": 0.08, "longest_run": "Our DFT code, PBEsol single point (4 atoms, 576 k-points, spin-polarised, light settings): 15 s on 4 vCPUs (AMD EPYC)"}, {"method": "revPBE", "program": "our DFT code", "values": {"volume": 31.33, "a": 3.597, "c": 5.592}, "minus_measured": {"volume": 1.05, "a": 0.054, "c": 0.021}, "volume_above_measured_percent": 3.4, "magnetic_order": "none", "vCPU_hours": 0.09, "longest_run": "Our DFT code, revPBE single point (4 atoms, 576 k-points, spin-polarised, light settings): 21 s on 4 vCPUs (AMD EPYC)"}, {"method": "RPBE", "program": "our DFT code", "values": {"volume": 31.69, "a": 3.61, "c": 5.615}, "minus_measured": {"volume": 1.41, "a": 0.067, "c": 0.044}, "volume_above_measured_percent": 4.6, "magnetic_order": "none", "vCPU_hours": 0.089, "longest_run": "Our DFT code, RPBE single point (4 atoms, 576 k-points, spin-polarised, light settings): 21 s on 4 vCPUs (AMD EPYC)"}, {"method": "PBEsol, at 300 K with vibrations, on the crystal relaxed again in that", "program": "Our DFT code; the learned potential PET-OMat", "relaxed_again_from": "r²SCAN", "calculation": "quasi-harmonic phonons", "notes": ["Learned potentials only chose its wavevectors and screened its stability."], "values": {"volume": 28.94}, "details": {"volume": "and 28.73 without them"}, "minus_measured": {"volume": -1.34}, "vCPU_hours": 0.28, "longest_run": "Our DFT code, PBEsol single point (8 atoms, 140 k-points, 530 eV cutoff): 17 s on 4 vCPUs (AMD EPYC)"}], "GGAs with dispersion forces": [{"method": "BEEF-vdW", "program": "VASP 6.6.1", "values": {"volume": 30.21, "a": 3.553, "c": 5.526}, "minus_measured": {"volume": -0.07, "a": 0.01, "c": -0.045}, "volume_above_measured_percent": -0.2, "magnetic_order": "none"}, {"method": "optB86b-vdW", "program": "VASP 6.6.1", "values": {"volume": 29.2, "a": 3.515, "c": 5.457}, "minus_measured": {"volume": -1.08, "a": -0.028, "c": -0.114}, "volume_above_measured_percent": -3.6, "magnetic_order": "none"}, {"method": "optB88-vdW", "program": "VASP 6.6.1", "values": {"volume": 29.43, "a": 3.527, "c": 5.466}, "minus_measured": {"volume": -0.85, "a": -0.016, "c": -0.105}, "volume_above_measured_percent": -2.8, "magnetic_order": "none"}, {"method": "PBE+D3", "program": "our DFT code", "values": {"volume": 29.14, "a": 3.513, "c": 5.452}, "minus_measured": {"volume": -1.14, "a": -0.03, "c": -0.119}, "volume_above_measured_percent": -3.8, "magnetic_order": "none", "vCPU_hours": 0.078, "longest_run": "Our DFT code, PBE+D3 single point (4 atoms, 576 k-points, spin-polarised, light settings): 17 s on 4 vCPUs (AMD EPYC)"}, {"method": "rev-vdW-DF2", "program": "VASP 6.6.1", "values": {"volume": 29.24, "a": 3.517, "c": 5.459}, "minus_measured": {"volume": -1.04, "a": -0.026, "c": -0.112}, "volume_above_measured_percent": -3.4, "magnetic_order": "none"}, {"method": "revPBE+D3", "program": "our DFT code", "values": {"volume": 29.16, "a": 3.513, "c": 5.456}, "minus_measured": {"volume": -1.12, "a": -0.03, "c": -0.115}, "volume_above_measured_percent": -3.7, "magnetic_order": "none", "vCPU_hours": 0.083, "longest_run": "Our DFT code, revPBE+D3 single point (4 atoms, 576 k-points, spin-polarised, light settings): 18 s on 4 vCPUs (AMD EPYC)"}, {"method": "rVV10", "program": "VASP 6.6.1", "values": {"volume": 30.33, "a": 3.557, "c": 5.536}, "minus_measured": {"volume": 0.05, "a": 0.014, "c": -0.035}, "volume_above_measured_percent": 0.2, "magnetic_order": "none"}, {"method": "vdW-DF-cx", "program": "VASP 6.6.1", "values": {"volume": 28.87, "a": 3.503, "c": 5.435}, "minus_measured": {"volume": -1.41, "a": -0.04, "c": -0.136}, "volume_above_measured_percent": -4.7, "magnetic_order": "none"}, {"method": "vdW-DF2", "program": "VASP 6.6.1", "values": {"volume": 31.51, "a": 3.603, "c": 5.604}, "minus_measured": {"volume": 1.23, "a": 0.06, "c": 0.033}, "volume_above_measured_percent": 4.0, "magnetic_order": "none"}, {"method": "vdW-DF3-opt2", "program": "VASP 6.6.1", "values": {"volume": 29.03, "a": 3.509, "c": 5.445}, "minus_measured": {"volume": -1.25, "a": -0.034, "c": -0.126}, "volume_above_measured_percent": -4.1, "magnetic_order": "none"}], "meta-GGAs": [{"method": "LAK", "program": "VASP 6.6.1", "values": {"volume": 31.96, "a": 3.574, "c": 5.778}, "minus_measured": {"volume": 1.68, "a": 0.031, "c": 0.207}, "volume_above_measured_percent": 5.6, "magnetic_order": "ferromagnetic"}, {"method": "MS2", "program": "VASP 6.6.1", "values": {"volume": 28.95, "a": 3.507, "c": 5.436}, "minus_measured": {"volume": -1.33, "a": -0.036, "c": -0.135}, "volume_above_measured_percent": -4.4, "magnetic_order": "none"}, {"method": "OFR2", "program": "VASP 6.6.1", "values": {"volume": 29.39, "a": 3.525, "c": 5.461}, "minus_measured": {"volume": -0.89, "a": -0.018, "c": -0.11}, "volume_above_measured_percent": -2.9, "magnetic_order": "none"}, {"method": "revTPSS", "program": "VASP 6.6.1", "values": {"volume": 29.15, "a": 3.513, "c": 5.457}, "minus_measured": {"volume": -1.13, "a": -0.03, "c": -0.114}, "volume_above_measured_percent": -3.7, "magnetic_order": "none"}, {"method": "r²SCAN", "program": "our DFT code", "values": {"volume": 30.49, "a": 3.526, "c": 5.663}, "minus_measured": {"volume": 0.21, "a": -0.017, "c": 0.092}, "volume_above_measured_percent": 0.7, "magnetic_order": "ferromagnetic", "vCPU_hours": 1.2, "longest_run": "Our DFT code, r²SCAN single point (4 atoms, 576 k-points, spin-polarised, light settings): 2.2 min on 4 vCPUs (AMD EPYC)"}, {"method": "r²SCAN", "program": "VASP 6.6.1", "values": {"volume": 30.62, "a": 3.53, "c": 5.675}, "minus_measured": {"volume": 0.34, "a": -0.013, "c": 0.104}, "volume_above_measured_percent": 1.1, "magnetic_order": "ferromagnetic"}, {"method": "r²SCAN+D3", "program": "our DFT code", "values": {"volume": 29.93, "a": 3.506, "c": 5.622}, "minus_measured": {"volume": -0.35, "a": -0.037, "c": 0.051}, "volume_above_measured_percent": -1.2, "magnetic_order": "ferromagnetic", "vCPU_hours": 2.6, "longest_run": "Our DFT code, r²SCAN+D3 single point (4 atoms, 576 k-points, spin-polarised, light settings): 81 s on 16 vCPUs (Intel Xeon)"}, {"method": "r²SCAN+D4", "program": "our DFT code", "values": {"volume": 30.31, "a": 3.52, "c": 5.649}, "minus_measured": {"volume": 0.03, "a": -0.023, "c": 0.078}, "volume_above_measured_percent": 0.1, "magnetic_order": "ferromagnetic", "vCPU_hours": 1.2, "longest_run": "Our DFT code, r²SCAN+D4 single point (4 atoms, 576 k-points, spin-polarised, light settings): 97 s on 4 vCPUs (AMD EPYC)"}, {"method": "r²SCAN+rVV10", "program": "our DFT code", "values": {"volume": 29.97, "a": 3.508, "c": 5.625}, "minus_measured": {"volume": -0.31, "a": -0.035, "c": 0.054}, "volume_above_measured_percent": -1.0, "magnetic_order": "ferromagnetic", "vCPU_hours": 4.1, "longest_run": "Our DFT code, r²SCAN+rVV10 relaxation (4 atoms, 2,166 k-points, spin-polarised, 4 steps): 3.4 min on 16 vCPUs (Intel Xeon)"}, {"method": "r²SCAN, at 300 K with vibrations", "program": "Our DFT code; the learned potential PET-OMat", "structure_from": "r²SCAN", "calculation": "quasi-harmonic phonons", "magnetic_order_of_its_ground_state": "ferromagnetic", "notes": ["Learned potentials only chose its wavevectors and screened its stability."], "values": {"volume": 30.73}, "details": {"volume": "and 30.49 without them"}, "minus_measured": {"volume": 0.45}, "vCPU_hours": 3.6, "longest_run": "Our DFT code, r²SCAN single point (8 atoms, 140 k-points, spin-polarised): 92 s on 16 vCPUs (Intel Xeon)"}], "hybrid functionals": [{"method": "B3LYP", "program": "our DFT code", "values": {"volume": 31.37, "a": 3.567, "c": 5.694}, "minus_measured": {"volume": 1.09, "a": 0.024, "c": 0.123}, "volume_above_measured_percent": 3.6, "magnetic_order": "ferromagnetic, undecided", "vCPU_hours": 20, "longest_run": "Our DFT code, B3LYP relaxation (4 atoms, 484 k-points, spin-polarised, 4 steps): 22 min on 16 vCPUs (Intel Xeon)"}, {"method": "HSE06", "program": "our DFT code", "values": {"volume": 31.21, "a": 3.551, "c": 5.715}, "minus_measured": {"volume": 0.93, "a": 0.008, "c": 0.144}, "volume_above_measured_percent": 3.1, "magnetic_order": "ferromagnetic, undecided", "vCPU_hours": 16, "longest_run": "Our DFT code, HSE06 relaxation (4 atoms, 484 k-points, spin-polarised, 4 steps): 30 min on 16 vCPUs (Intel Xeon)"}, {"method": "HSE06+D3", "program": "our DFT code", "values": {"volume": 29.33, "a": 3.481, "c": 5.591}, "minus_measured": {"volume": -0.95, "a": -0.062, "c": 0.02}, "volume_above_measured_percent": -3.1, "magnetic_order": "ferromagnetic, undecided", "vCPU_hours": 23, "longest_run": "Our DFT code, HSE06+D3 relaxation (2 atoms, 968 k-points, spin-polarised, 4 steps): 20 min on 16 vCPUs (Intel Xeon)"}, {"method": "HSEsol", "program": "our DFT code", "values": {"volume": 30.02, "a": 3.51, "c": 5.629}, "minus_measured": {"volume": -0.26, "a": -0.033, "c": 0.058}, "volume_above_measured_percent": -0.8, "magnetic_order": "ferromagnetic, undecided", "vCPU_hours": 13, "longest_run": "Our DFT code, HSEsol relaxation (4 atoms, 484 k-points, spin-polarised, 4 steps): 18 min on 16 vCPUs (Intel Xeon)"}, {"method": "PBE0", "program": "our DFT code", "values": {"volume": 31.19, "a": 3.55, "c": 5.715}, "minus_measured": {"volume": 0.91, "a": 0.007, "c": 0.144}, "volume_above_measured_percent": 3.0, "magnetic_order": "ferromagnetic", "vCPU_hours": 33, "longest_run": "Our DFT code, PBE0 relaxation (4 atoms, 484 k-points, spin-polarised, 4 steps): 41 min on 16 vCPUs (Intel Xeon)"}, {"method": "r²SCAN0", "program": "our DFT code", "values": {"volume": 31.04, "a": 3.543, "c": 5.71}, "minus_measured": {"volume": 0.76, "a": 0.0, "c": 0.139}, "volume_above_measured_percent": 2.5, "magnetic_order": "ferromagnetic, undecided", "vCPU_hours": 10, "longest_run": "Our DFT code, r²SCAN0 relaxation (4 atoms, 484 k-points, spin-polarised, 7 steps): 19 min on 16 vCPUs (AMD EPYC)"}, {"method": "r²SCANh", "program": "our DFT code", "values": {"volume": 30.78, "a": 3.533, "c": 5.696}, "minus_measured": {"volume": 0.5, "a": -0.01, "c": 0.125}, "volume_above_measured_percent": 1.6, "magnetic_order": "ferromagnetic, undecided", "vCPU_hours": 12, "longest_run": "Our DFT code, r²SCANh relaxation (4 atoms, 484 k-points, spin-polarised, 4 steps): 16 min on 16 vCPUs (Intel Xeon)"}]}, "without_a_value": [{"methods": ["AFQMC on the volume, on r²SCAN in our DFT code"], "why": "Our set-up doesn't run it: AFQMC isn't set up for Tm, for want of an atomic dataset with which its Hartree–Fock and RPA parts are known to be sound."}]}